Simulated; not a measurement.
{"formula": "YbP", "space_group": "Fm-3m", "property": "magnetic order and moments", "units": {}, "notes": ["A real order can be non-collinear, or repeat over a longer distance than any of the few arrangements that are calculated.", "A calculated order is given here only by its sort, so an antiferromagnetic one may have another pattern than the measured one.", "The starting structure is a calculated one from the Materials Project, with 2 atoms in the primitive cell.", "Each ground state has the lowest of a few collinear magnetic orders, which needn't be the real crystal's.", "A method without structure_from relaxed the crystal itself. Its time sums all of its runs on this crystal, with any search of magnetic orders. A method with structure_from starts from that ground state, whose runs its time leaves out, and so does one with relaxed_again_from, which then relaxes the crystal by its own method. Runs on elements and free atoms, which many crystals share, are mostly left out too. Machines differ, so like runs' times can differ severalfold. K-points are counted before symmetry."], "measured": [{"quantity": "magnetic order", "value": "antiferromagnetic", "conditions": "by neutron diffraction and Mössbauer spectroscopy, at low temperature", "source": "quoted by Yamamoto et al., Physical Review B, 2004"}], "calculated": {"the local density approximation": [{"method": "LDA, among collinear orders", "program": "our DFT code", "values": {"magnetic order": "none"}, "vCPU_hours": 0.09, "longest_run": "Our DFT code, LDA single point (4 atoms, 864 k-points, spin-polarised, light settings): 21 s on 4 vCPUs (AMD EPYC)"}], "GGAs": [{"method": "AM05, among collinear orders", "program": "VASP 6.6.1", "values": {"magnetic order": "none"}}, {"method": "BLYP, among collinear orders", "program": "our DFT code", "values": {"magnetic order": "none"}, "vCPU_hours": 0.071, "longest_run": "Our DFT code, BLYP single point (2 atoms, 11×11×11 k-mesh, spin-polarised, light settings): 10 s on 4 vCPUs (Intel Xeon)"}, {"method": "PBE, among collinear orders", "program": "our DFT code", "values": {"magnetic order": "none"}, "vCPU_hours": 0.078, "longest_run": "Our DFT code, PBE single point (4 atoms, 864 k-points, spin-polarised, light settings): 23 s on 4 vCPUs (AMD EPYC)"}, {"method": "PBEsol, among collinear orders", "program": "our DFT code", "values": {"magnetic order": "none"}, "vCPU_hours": 0.11, "longest_run": "Our DFT code, PBEsol single point (4 atoms, 864 k-points, spin-polarised, light settings): 47 s on 4 vCPUs (Intel Xeon)"}, {"method": "revPBE, among collinear orders", "program": "our DFT code", "values": {"magnetic order": "none"}, "vCPU_hours": 0.086, "longest_run": "Our DFT code, revPBE single point (4 atoms, 864 k-points, spin-polarised, light settings): 23 s on 4 vCPUs (AMD EPYC)"}, {"method": "RPBE, among collinear orders", "program": "our DFT code", "values": {"magnetic order": "none"}, "vCPU_hours": 0.12, "longest_run": "Our DFT code, RPBE single point (4 atoms, 864 k-points, spin-polarised, light settings): 59 s on 4 vCPUs (Intel Xeon)"}], "GGAs with dispersion forces": [{"method": "BEEF-vdW, among collinear orders", "program": "VASP 6.6.1", "values": {"magnetic order": "none"}}, {"method": "optB86b-vdW, among collinear orders", "program": "VASP 6.6.1", "values": {"magnetic order": "none"}}, {"method": "optB88-vdW, among collinear orders", "program": "VASP 6.6.1", "values": {"magnetic order": "none"}}, {"method": "PBE+D3, among collinear orders", "program": "our DFT code", "values": {"magnetic order": "none"}, "vCPU_hours": 0.097, "longest_run": "Our DFT code, PBE+D3 relaxation (2 atoms, 12×12×12 k-mesh, 5 steps): 19 s on 4 vCPUs (Intel Xeon)"}, {"method": "rev-vdW-DF2, among collinear orders", "program": "VASP 6.6.1", "values": {"magnetic order": "none"}}, {"method": "revPBE+D3, among collinear orders", "program": "our DFT code", "values": {"magnetic order": "none"}, "vCPU_hours": 0.084, "longest_run": "Our DFT code, revPBE+D3 single point (4 atoms, 864 k-points, spin-polarised, light settings): 22 s on 4 vCPUs (AMD EPYC)"}, {"method": "rVV10, among collinear orders", "program": "VASP 6.6.1", "values": {"magnetic order": "none"}}, {"method": "vdW-DF-cx, among collinear orders", "program": "VASP 6.6.1", "values": {"magnetic order": "none"}}, {"method": "vdW-DF2, among collinear orders", "program": "VASP 6.6.1", "values": {"magnetic order": "none"}}, {"method": "vdW-DF3-opt2, among collinear orders", "program": "VASP 6.6.1", "values": {"magnetic order": "none"}}], "meta-GGAs": [{"method": "LAK, among collinear orders", "program": "VASP 6.6.1", "qualified_as": {"magnetic order": "undecided"}, "caution": "Some of these results are doubtful; see the notes after them.", "values": {"magnetic order": "antiferromagnetic"}, "notes_on_the_results": {"notes": ["In our runs on such 4f spins, the parallel order and the best opposed one mostly lie within a few meV, so a difference this large probably comes from another filling of the 4f orbitals. It isn't counted as a coupling of the spins, and the order is in doubt."]}}, {"method": "OFR2, among collinear orders", "program": "VASP 6.6.1", "values": {"magnetic order": "none"}}, {"method": "revTPSS, among collinear orders", "program": "VASP 6.6.1", "qualified_as": {"magnetic order": "undecided"}, "values": {"magnetic order": "antiferromagnetic"}}, {"method": "r²SCAN+D3, among collinear orders", "program": "our DFT code", "values": {"magnetic order": "antiferromagnetic"}, "vCPU_hours": 0.54, "longest_run": "Our DFT code, r²SCAN+D3 single point (4 atoms, 864 k-points, spin-polarised, light settings): 73 s on 4 vCPUs (Intel Xeon)"}, {"method": "r²SCAN+D4, among collinear orders", "program": "our DFT code", "qualified_as": {"magnetic order": "undecided"}, "caution": "Some of these results are doubtful; see the notes after them.", "values": {"magnetic order": "ferromagnetic"}, "vCPU_hours": 1.6, "longest_run": "Our DFT code, r²SCAN+D4 relaxation (4 atoms, 2,916 k-points, spin-polarised, 5 steps): 2.5 min on 16 vCPUs (AMD EPYC)", "notes_on_the_results": {"notes": ["Another order, which lay 13.5 meV per Yb below parallel spins in the rougher runs, has no final run on this state's structure. So their lead may be smaller, and none is counted."]}}, {"method": "r²SCAN+rVV10, among collinear orders", "program": "our DFT code", "values": {"magnetic order": "antiferromagnetic"}, "vCPU_hours": 0.51, "longest_run": "Our DFT code, r²SCAN+rVV10 single point (4 atoms, 864 k-points, spin-polarised, light settings): 42 s on 4 vCPUs (AMD EPYC)"}, {"method": "r²SCAN, among collinear orders", "program": "our DFT code", "qualified_as": {"magnetic order": "undecided"}, "values": {"magnetic order": "ferromagnetic"}, "vCPU_hours": 1.9, "longest_run": "Our DFT code, r²SCAN relaxation (4 atoms, 2,916 k-points, spin-polarised, 4 steps): 2.1 min on 16 vCPUs (AMD EPYC)"}, {"method": "r²SCAN, among collinear orders", "program": "VASP 6.6.1", "values": {"magnetic order": "antiferromagnetic"}}, {"method": "SCAN, among collinear orders", "program": "VASP 6.6.1", "qualified_as": {"magnetic order": "undecided"}, "values": {"magnetic order": "antiferromagnetic"}}], "hybrid functionals": [{"method": "B3LYP, among a few collinear orders from r²SCAN's search", "program": "our DFT code", "qualified_as": {"magnetic order": "undecided"}, "values": {"magnetic order": "antiferromagnetic"}, "vCPU_hours": 2.9, "longest_run": "Our DFT code, B3LYP relaxation (4 atoms, 256 k-points, spin-polarised, 4 steps): 4.6 min on 16 vCPUs (AMD EPYC)"}, {"method": "HSE06+D3, among a few collinear orders from r²SCAN's search", "program": "our DFT code", "qualified_as": {"magnetic order": "its energy against the other sort of order wasn't established"}, "values": {"magnetic order": "ferromagnetic"}, "vCPU_hours": 7.5, "longest_run": "Our DFT code, HSE06+D3 relaxation (4 atoms, 512 k-points, spin-polarised, 5 steps): 11 min on 16 vCPUs (AMD EPYC)"}, {"method": "HSE06, among a few collinear orders from r²SCAN's search", "program": "our DFT code", "qualified_as": {"magnetic order": "undecided"}, "values": {"magnetic order": "ferromagnetic"}, "vCPU_hours": 3.7, "longest_run": "Our DFT code, HSE06 relaxation (4 atoms, 256 k-points, spin-polarised, 5 steps): 5.2 min on 16 vCPUs (AMD EPYC)"}, {"method": "HSEsol, among a few collinear orders from r²SCAN's search", "program": "our DFT code", "qualified_as": {"magnetic order": "undecided"}, "values": {"magnetic order": "ferromagnetic"}, "vCPU_hours": 6.4, "longest_run": "Our DFT code, HSEsol relaxation (4 atoms, 256 k-points, spin-polarised, 5 steps): 18 min on 16 vCPUs (Intel Xeon)"}, {"method": "PBE0, among a few collinear orders from r²SCAN's search", "program": "our DFT code", "qualified_as": {"magnetic order": "undecided"}, "values": {"magnetic order": "ferromagnetic"}, "vCPU_hours": 4.8, "longest_run": "Our DFT code, PBE0 relaxation (4 atoms, 256 k-points, spin-polarised, 5 steps): 9.7 min on 16 vCPUs (Intel Xeon)"}]}, "without_a_value": [{"methods": ["r²SCANh in our DFT code", "r²SCAN0 in our DFT code"], "why": "It gave no result. The electrons did not reach self-consistency."}, {"methods": ["MS2 in VASP"], "why": "It gave no result. The electrons settled in another state when the bands were calculated."}]}